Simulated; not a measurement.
{"formula": "CsCeCdSe3", "space_group": "Cmcm", "property": "cell", "units": {"volume": "Å³ per atom", "a": "Å", "b": "Å", "c": "Å"}, "notes": ["The measured volume is a single paper's, mostly at room temperature, and other papers' can differ from it by 1 or 2%.", "A calculated cell leaves out zero-point and thermal expansion, unless its method names them.", "The starting structure is a measured one from the Crystallography Open Database, with 12 atoms in the primitive cell.", "Each ground state has the lowest of a few collinear magnetic orders, which needn't be the real crystal's.", "A method without structure_from relaxed the crystal itself. Its time sums all of its runs on this crystal, with any search of magnetic orders. A method with structure_from starts from that ground state, whose runs its time leaves out, and so does one with relaxed_again_from, which then relaxes the crystal by its own method. Runs on elements and free atoms, which many crystals share, are mostly left out too. Machines differ, so like runs' times can differ severalfold. K-points are counted before symmetry."], "notes_on_several_methods": [{"methods": ["LDA", "AM05", "PBEsol", "r²SCAN in VASP 6.6.1"], "note": "The ground state's runs didn't search the filling of the open d or f shell, so a state of lower energy, perhaps with a gap, may have been missed."}], "measured": [{"quantity": "volume", "value": 32.91, "conditions": "at 153 K", "source": "Mitchell et al., Inorganic Chemistry, 2003; COD 4313789"}, {"quantity": "a", "value": 4.388, "conditions": "at 153 K", "source": "Mitchell et al., Inorganic Chemistry, 2003; COD 4313789"}, {"quantity": "b", "value": 15.758, "conditions": "at 153 K", "source": "Mitchell et al., Inorganic Chemistry, 2003; COD 4313789"}, {"quantity": "c", "value": 11.424, "conditions": "at 153 K", "source": "Mitchell et al., Inorganic Chemistry, 2003; COD 4313789"}], "calculated": {"the local density approximation": [{"method": "LDA", "program": "our DFT code", "values": {"volume": 30.48, "a": 4.295, "b": 15.381, "c": 11.073}, "minus_measured": {"volume": -2.43, "a": -0.093, "b": -0.377, "c": -0.351}, "volume_above_measured_percent": -7.4, "magnetic_order": "ferromagnetic, undecided", "vCPU_hours": 15, "longest_run": "Our DFT code, LDA single point (12 atoms, 160 k-points, spin-polarised, light settings): 5.2 min on 4 vCPUs (Intel Xeon)"}], "GGAs": [{"method": "AM05", "program": "VASP 6.6.1", "values": {"volume": 33.29, "a": 4.379, "b": 16.125, "c": 11.315}, "minus_measured": {"volume": 0.38, "a": -0.009, "b": 0.367, "c": -0.109}, "volume_above_measured_percent": 1.1, "magnetic_order": "ferromagnetic, undecided"}, {"method": "BLYP", "program": "our DFT code", "values": {"volume": 37.71, "a": 4.552, "b": 16.775, "c": 11.853}, "minus_measured": {"volume": 4.8, "a": 0.164, "b": 1.017, "c": 0.429}, "volume_above_measured_percent": 14.6, "magnetic_order": "antiferromagnetic, undecided", "vCPU_hours": 3.4, "longest_run": "Our DFT code, BLYP single point with band energies (24 atoms, 48 k-points, bands at 80 k-points, spin-polarised): 3.1 min on 16 vCPUs (AMD EPYC)"}, {"method": "PBE", "program": "VASP 6.6.1", "values": {"volume": 34.87, "a": 4.448, "b": 16.306, "c": 11.54}, "minus_measured": {"volume": 1.96, "a": 0.06, "b": 0.548, "c": 0.116}, "volume_above_measured_percent": 5.9, "magnetic_order": "antiferromagnetic, undecided"}, {"method": "PBE", "program": "our DFT code", "values": {"volume": 34.86, "a": 4.447, "b": 16.303, "c": 11.537}, "minus_measured": {"volume": 1.95, "a": 0.059, "b": 0.545, "c": 0.113}, "volume_above_measured_percent": 5.9, "magnetic_order": "ferromagnetic, undecided", "vCPU_hours": 4.7, "longest_run": "Our DFT code, PBE single point, with its SCF unconverged (24 atoms, 24 k-points, spin-polarised, light settings): 6.7 min on 4 vCPUs (AMD EPYC)"}, {"method": "PBEsol", "program": "our DFT code", "values": {"volume": 32.24, "a": 4.356, "b": 15.777, "c": 11.256}, "minus_measured": {"volume": -0.67, "a": -0.032, "b": 0.019, "c": -0.168}, "volume_above_measured_percent": -2.1, "magnetic_order": "ferromagnetic, undecided", "vCPU_hours": 11, "longest_run": "Our DFT code, PBEsol single point (24 atoms, 160 k-points, spin-polarised): 5.9 min on 16 vCPUs (AMD EPYC)"}, {"method": "PBEsol", "program": "VASP 6.6.1", "values": {"volume": 32.2, "a": 4.357, "b": 15.765, "c": 11.251}, "minus_measured": {"volume": -0.71, "a": -0.031, "b": 0.007, "c": -0.173}, "volume_above_measured_percent": -2.2, "magnetic_order": "ferromagnetic, undecided"}, {"method": "revPBE", "program": "our DFT code", "values": {"volume": 36.79, "a": 4.504, "b": 16.759, "c": 11.699}, "minus_measured": {"volume": 3.88, "a": 0.116, "b": 1.001, "c": 0.275}, "volume_above_measured_percent": 11.8, "magnetic_order": "antiferromagnetic, undecided", "vCPU_hours": 4.0, "longest_run": "Our DFT code, revPBE single point (12 atoms, 128 k-points, spin-polarised): 4.5 min on 4 vCPUs (Intel Xeon)"}, {"method": "RPBE", "program": "our DFT code", "values": {"volume": 37.36, "a": 4.523, "b": 16.869, "c": 11.753}, "minus_measured": {"volume": 4.45, "a": 0.135, "b": 1.111, "c": 0.329}, "volume_above_measured_percent": 13.5, "magnetic_order": "antiferromagnetic, undecided", "vCPU_hours": 3.7, "longest_run": "Our DFT code, RPBE single point (12 atoms, 128 k-points, spin-polarised): 3.0 min on 4 vCPUs (Intel Xeon)"}], "GGAs with dispersion forces": [{"method": "BEEF-vdW", "program": "VASP 6.6.1", "values": {"volume": 35.53, "a": 4.484, "b": 16.349, "c": 11.631}, "minus_measured": {"volume": 2.62, "a": 0.096, "b": 0.591, "c": 0.207}, "volume_above_measured_percent": 7.9, "magnetic_order": "antiferromagnetic, undecided"}, {"method": "optB86b-vdW", "program": "VASP 6.6.1", "values": {"volume": 32.56, "a": 4.388, "b": 15.69, "c": 11.352}, "minus_measured": {"volume": -0.35, "a": 0.0, "b": -0.068, "c": -0.072}, "volume_above_measured_percent": -1.1, "magnetic_order": "ferromagnetic, undecided"}, {"method": "optB88-vdW", "program": "VASP 6.6.1", "values": {"volume": 33.11, "a": 4.401, "b": 15.804, "c": 11.425}, "minus_measured": {"volume": 0.2, "a": 0.013, "b": 0.046, "c": 0.001}, "volume_above_measured_percent": 0.6, "magnetic_order": "antiferromagnetic, undecided"}, {"method": "PBE+D3", "program": "our DFT code", "values": {"volume": 32.58, "a": 4.377, "b": 15.76, "c": 11.337}, "minus_measured": {"volume": -0.33, "a": -0.011, "b": 0.002, "c": -0.087}, "volume_above_measured_percent": -1.0, "magnetic_order": "ferromagnetic, undecided", "vCPU_hours": 5.4, "longest_run": "Our DFT code, PBE+D3 single point (24 atoms, 24 k-points, spin-polarised, light settings): 4.7 min on 4 vCPUs (Intel Xeon)"}, {"method": "rev-vdW-DF2", "program": "VASP 6.6.1", "values": {"volume": 32.78, "a": 4.394, "b": 15.745, "c": 11.371}, "minus_measured": {"volume": -0.13, "a": 0.006, "b": -0.013, "c": -0.053}, "volume_above_measured_percent": -0.4, "magnetic_order": "ferromagnetic, undecided"}, {"method": "revPBE+D3", "program": "our DFT code", "values": {"volume": 32.48, "a": 4.359, "b": 15.808, "c": 11.313}, "minus_measured": {"volume": -0.43, "a": -0.029, "b": 0.05, "c": -0.111}, "volume_above_measured_percent": -1.3, "magnetic_order": "ferromagnetic, undecided", "vCPU_hours": 5.2, "longest_run": "Our DFT code, revPBE+D3 single point, with its SCF unconverged (12 atoms, 160 k-points, spin-polarised): 8.4 min on 4 vCPUs (Intel Xeon)"}, {"method": "rVV10", "program": "VASP 6.6.1", "values": {"volume": 33.54, "a": 4.434, "b": 15.767, "c": 11.511}, "minus_measured": {"volume": 0.63, "a": 0.046, "b": 0.009, "c": 0.087}, "volume_above_measured_percent": 1.9, "magnetic_order": "antiferromagnetic, undecided"}, {"method": "vdW-DF-cx", "program": "VASP 6.6.1", "values": {"volume": 32.14, "a": 4.362, "b": 15.678, "c": 11.278}, "minus_measured": {"volume": -0.77, "a": -0.026, "b": -0.08, "c": -0.146}, "volume_above_measured_percent": -2.4, "magnetic_order": "ferromagnetic, undecided"}, {"method": "vdW-DF2", "program": "VASP 6.6.1", "values": {"volume": 36.54, "a": 4.561, "b": 16.251, "c": 11.833}, "minus_measured": {"volume": 3.63, "a": 0.173, "b": 0.493, "c": 0.409}, "volume_above_measured_percent": 11.0, "magnetic_order": "antiferromagnetic, undecided"}, {"method": "vdW-DF3-opt2", "program": "VASP 6.6.1", "values": {"volume": 32.43, "a": 4.383, "b": 15.667, "c": 11.336}, "minus_measured": {"volume": -0.48, "a": -0.005, "b": -0.091, "c": -0.088}, "volume_above_measured_percent": -1.5, "magnetic_order": "ferromagnetic, undecided"}], "meta-GGAs": [{"method": "revTPSS", "program": "VASP 6.6.1", "values": {"volume": 33.76, "a": 4.407, "b": 16.136, "c": 11.392}, "minus_measured": {"volume": 0.85, "a": 0.019, "b": 0.378, "c": -0.032}, "volume_above_measured_percent": 2.6, "magnetic_order": "ferromagnetic, undecided"}, {"method": "r²SCAN", "program": "our DFT code", "values": {"volume": 34.06, "a": 4.427, "b": 16.037, "c": 11.515}, "minus_measured": {"volume": 1.15, "a": 0.039, "b": 0.279, "c": 0.091}, "volume_above_measured_percent": 3.5, "magnetic_order": "antiferromagnetic", "vCPU_hours": 5.5, "longest_run": "Our DFT code, r²SCAN single point with band energies (24 atoms, 72 k-points, bands at 62 k-points, spin-polarised): 3.2 min on 16 vCPUs (AMD EPYC)"}, {"method": "r²SCAN", "program": "VASP 6.6.1", "values": {"volume": 33.91, "a": 4.401, "b": 16.092, "c": 11.489}, "minus_measured": {"volume": 1.0, "a": 0.013, "b": 0.334, "c": 0.065}, "volume_above_measured_percent": 3.0, "magnetic_order": "ferromagnetic, undecided"}, {"method": "r²SCAN+D3", "program": "our DFT code", "values": {"volume": 33.04, "a": 4.397, "b": 15.774, "c": 11.433}, "minus_measured": {"volume": 0.13, "a": 0.009, "b": 0.016, "c": 0.009}, "volume_above_measured_percent": 0.4, "magnetic_order": "antiferromagnetic", "vCPU_hours": 4.6, "longest_run": "Our DFT code, r²SCAN+D3 single point with band energies (24 atoms, 72 k-points, bands at 62 k-points, spin-polarised): 3.4 min on 16 vCPUs (Intel Xeon)"}, {"method": "r²SCAN+D4", "program": "our DFT code", "values": {"volume": 33.45, "a": 4.41, "b": 15.875, "c": 11.465}, "minus_measured": {"volume": 0.54, "a": 0.022, "b": 0.117, "c": 0.041}, "volume_above_measured_percent": 1.6, "magnetic_order": "antiferromagnetic", "vCPU_hours": 3.8, "longest_run": "Our DFT code, r²SCAN+D4 single point with band energies (24 atoms, 72 k-points, bands at 62 k-points, spin-polarised): 1.9 min on 16 vCPUs (AMD EPYC)"}, {"method": "r²SCAN+rVV10", "program": "our DFT code", "values": {"volume": 32.86, "a": 4.396, "b": 15.705, "c": 11.422}, "minus_measured": {"volume": -0.05, "a": 0.008, "b": -0.053, "c": -0.002}, "volume_above_measured_percent": -0.2, "magnetic_order": "antiferromagnetic", "vCPU_hours": 5.5, "longest_run": "Our DFT code, r²SCAN+rVV10 single point with band energies (24 atoms, 72 k-points, bands at 21 k-points, spin-polarised): 3.0 min on 16 vCPUs (AMD EPYC)"}, {"method": "SCAN", "program": "VASP 6.6.1", "values": {"volume": 33.67, "a": 4.402, "b": 16.044, "c": 11.443}, "minus_measured": {"volume": 0.76, "a": 0.014, "b": 0.286, "c": 0.019}, "volume_above_measured_percent": 2.3, "magnetic_order": "antiferromagnetic, undecided"}], "hybrid functionals": [{"method": "B3LYP", "program": "our DFT code", "values": {"volume": 36.52, "a": 4.509, "b": 16.52, "c": 11.768}, "minus_measured": {"volume": 3.61, "a": 0.121, "b": 0.762, "c": 0.344}, "volume_above_measured_percent": 11.0, "magnetic_order": "antiferromagnetic, undecided", "vCPU_hours": 76, "longest_run": "Our DFT code, B3LYP relaxation (24 atoms, 8 k-points, spin-polarised, 6 steps): 57 min on 32 vCPUs (Intel Xeon)"}, {"method": "HSE06", "program": "our DFT code", "values": {"volume": 34.48, "a": 4.433, "b": 16.178, "c": 11.539}, "minus_measured": {"volume": 1.57, "a": 0.045, "b": 0.42, "c": 0.115}, "volume_above_measured_percent": 4.8, "magnetic_order": "antiferromagnetic, undecided", "vCPU_hours": 65, "longest_run": "Our DFT code, HSE06 relaxation (24 atoms, 8 k-points, spin-polarised, 5 steps): 64 min on 32 vCPUs (Intel Xeon)"}, {"method": "HSE06+D3", "program": "our DFT code", "values": {"volume": 31.45, "a": 4.341, "b": 15.387, "c": 11.298}, "minus_measured": {"volume": -1.46, "a": -0.047, "b": -0.371, "c": -0.126}, "volume_above_measured_percent": -4.5, "magnetic_order": "antiferromagnetic, undecided", "vCPU_hours": 86, "longest_run": "Our DFT code, HSE06+D3 relaxation (24 atoms, 8 k-points, spin-polarised, 6 steps): 79 min on 32 vCPUs (Intel Xeon)"}, {"method": "HSEsol", "program": "our DFT code", "values": {"volume": 32.75, "a": 4.374, "b": 15.797, "c": 11.373}, "minus_measured": {"volume": -0.16, "a": -0.014, "b": 0.039, "c": -0.051}, "volume_above_measured_percent": -0.5, "magnetic_order": "antiferromagnetic, undecided", "vCPU_hours": 77, "longest_run": "Our DFT code, HSEsol relaxation (24 atoms, 8 k-points, spin-polarised, 6 steps): 78 min on 32 vCPUs (Intel Xeon)"}, {"method": "PBE0", "program": "our DFT code", "values": {"volume": 34.41, "a": 4.43, "b": 16.162, "c": 11.534}, "minus_measured": {"volume": 1.5, "a": 0.042, "b": 0.404, "c": 0.11}, "volume_above_measured_percent": 4.5, "magnetic_order": "antiferromagnetic, undecided", "vCPU_hours": 57, "longest_run": "Our DFT code, PBE0 relaxation (24 atoms, 8 k-points, spin-polarised, 5 steps): 44 min on 32 vCPUs (AMD EPYC)"}, {"method": "r²SCAN0", "program": "our DFT code", "values": {"volume": 33.99, "a": 4.421, "b": 16.005, "c": 11.53}, "minus_measured": {"volume": 1.08, "a": 0.033, "b": 0.247, "c": 0.106}, "volume_above_measured_percent": 3.3, "magnetic_order": "antiferromagnetic, undecided", "vCPU_hours": 63, "longest_run": "Our DFT code, r²SCAN0 relaxation (24 atoms, 8 k-points, spin-polarised, 4 steps): 62 min on 32 vCPUs (Intel Xeon)"}, {"method": "r²SCANh", "program": "our DFT code", "values": {"volume": 34.05, "a": 4.427, "b": 16.016, "c": 11.526}, "minus_measured": {"volume": 1.14, "a": 0.039, "b": 0.258, "c": 0.102}, "volume_above_measured_percent": 3.5, "magnetic_order": "antiferromagnetic, undecided", "vCPU_hours": 49, "longest_run": "Our DFT code, r²SCANh relaxation (24 atoms, 8 k-points, spin-polarised, 4 steps): 31 min on 32 vCPUs (Intel Xeon)"}]}, "without_a_value": [{"methods": ["LAK in VASP", "MS2 in VASP"], "why": "It gave no result. The electrons settled in another state when the bands were calculated."}, {"methods": ["r²SCAN in ABINIT"], "why": "Our set-up doesn't run it."}, {"methods": ["r²SCAN-L in VASP"], "why": "It gave no result. The electrons did not reach self-consistency."}, {"methods": ["OFR2 in VASP"], "why": "Our set-up doesn't run it."}]}